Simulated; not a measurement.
{"formula": "BiSbO4", "space_group": "C2/c", "property": "cell", "units": {"volume": "Å³ per atom", "a": "Å", "b": "Å", "c": "Å", "β": "degrees"}, "notes": ["The measured volume is a single paper's, mostly at room temperature, and other papers' can differ from it by 1 or 2%.", "A calculated cell leaves out zero-point and thermal expansion, unless its method names them.", "The starting structure is a measured one from the Crystallography Open Database, with 12 atoms in the primitive cell.", "The measured cell has been carried to the calculated one's setting, which needn't be its paper's.", "A method without structure_from relaxed the crystal itself. Its time sums all of its runs on this crystal, with any search of magnetic orders. A method with structure_from starts from that ground state, whose runs its time leaves out, and so does one with relaxed_again_from, which then relaxes the crystal by its own method. Runs on elements and free atoms, which many crystals share, are mostly left out too. Machines differ, so like runs' times can differ severalfold. K-points are counted before symmetry."], "measured": [{"quantity": "volume", "value": 12.86, "conditions": "at 293 K", "source": "Acta Chemica Scandinavica, 1995; COD 1558107"}, {"quantity": "a", "value": 12.029, "conditions": "at 293 K", "source": "Acta Chemica Scandinavica, 1995; COD 1558107"}, {"quantity": "b", "value": 4.878, "conditions": "at 293 K", "source": "Acta Chemica Scandinavica, 1995; COD 1558107"}, {"quantity": "c", "value": 5.452, "conditions": "at 293 K", "source": "Acta Chemica Scandinavica, 1995; COD 1558107"}, {"quantity": "β", "value": 105.29, "conditions": "at 293 K", "source": "Acta Chemica Scandinavica, 1995; COD 1558107"}], "calculated": {"the local density approximation": [{"method": "LDA", "program": "our DFT code", "values": {"volume": 12.62, "a": 11.89, "b": 4.896, "c": 5.421, "β": 106.34}, "minus_measured": {"volume": -0.24, "a": -0.139, "b": 0.018, "c": -0.031, "β": 1.05}, "volume_above_measured_percent": -1.9, "vCPU_hours": 0.11, "longest_run": "Our DFT code, LDA single point with band energies (12 atoms, 60 k-points, bands at 135 k-points): 26 s on 4 vCPUs (Intel Xeon)"}], "GGAs": [{"method": "AM05", "program": "VASP 6.6.1", "values": {"volume": 13.29, "a": 12.033, "b": 4.931, "c": 5.554, "β": 104.47}, "minus_measured": {"volume": 0.43, "a": 0.004, "b": 0.053, "c": 0.102, "β": -0.82}, "volume_above_measured_percent": 3.4}, {"method": "BLYP", "program": "our DFT code", "values": {"volume": 14.6, "a": 12.331, "b": 5.025, "c": 5.776, "β": 101.74}, "minus_measured": {"volume": 1.74, "a": 0.302, "b": 0.147, "c": 0.324, "β": -3.55}, "volume_above_measured_percent": 13.6, "vCPU_hours": 0.11, "longest_run": "Our DFT code, BLYP single point (12 atoms, 240 k-points): 24 s on 4 vCPUs (Intel Xeon)"}, {"method": "PBE", "program": "our DFT code", "values": {"volume": 13.86, "a": 12.167, "b": 4.974, "c": 5.653, "β": 103.47}, "minus_measured": {"volume": 1.0, "a": 0.138, "b": 0.096, "c": 0.201, "β": -1.82}, "volume_above_measured_percent": 7.8, "vCPU_hours": 0.094, "longest_run": "Our DFT code, PBE single point with band energies (12 atoms, 60 k-points, bands at 134 k-points): 27 s on 4 vCPUs (Intel Xeon)"}, {"method": "PBEsol", "program": "our DFT code", "values": {"volume": 13.07, "a": 11.998, "b": 4.934, "c": 5.501, "β": 105.59}, "minus_measured": {"volume": 0.21, "a": -0.031, "b": 0.056, "c": 0.049, "β": 0.3}, "volume_above_measured_percent": 1.6, "vCPU_hours": 0.1, "longest_run": "Our DFT code, PBEsol single point with band energies (12 atoms, 60 k-points, bands at 134 k-points): 24 s on 4 vCPUs (Intel Xeon)"}, {"method": "revPBE", "program": "our DFT code", "values": {"volume": 14.32, "a": 12.265, "b": 4.999, "c": 5.732, "β": 102.09}, "minus_measured": {"volume": 1.46, "a": 0.236, "b": 0.121, "c": 0.28, "β": -3.2}, "volume_above_measured_percent": 11.4, "vCPU_hours": 0.11, "longest_run": "Our DFT code, revPBE single point (12 atoms, 240 k-points): 24 s on 4 vCPUs (Intel Xeon)"}, {"method": "RPBE", "program": "our DFT code", "values": {"volume": 14.46, "a": 12.299, "b": 5.012, "c": 5.752, "β": 101.81}, "minus_measured": {"volume": 1.6, "a": 0.27, "b": 0.134, "c": 0.3, "β": -3.48}, "volume_above_measured_percent": 12.5, "vCPU_hours": 0.11, "longest_run": "Our DFT code, RPBE single point (12 atoms, 240 k-points): 23 s on 4 vCPUs (Intel Xeon)"}], "GGAs with dispersion forces": [{"method": "BEEF-vdW", "program": "VASP 6.6.1", "values": {"volume": 13.89, "a": 12.202, "b": 5.003, "c": 5.638, "β": 104.49}, "minus_measured": {"volume": 1.03, "a": 0.173, "b": 0.125, "c": 0.186, "β": -0.8}, "volume_above_measured_percent": 8.0}, {"method": "optB86b-vdW", "program": "VASP 6.6.1", "values": {"volume": 13.19, "a": 12.062, "b": 4.965, "c": 5.506, "β": 106.22}, "minus_measured": {"volume": 0.33, "a": 0.033, "b": 0.087, "c": 0.054, "β": 0.93}, "volume_above_measured_percent": 2.6}, {"method": "optB88-vdW", "program": "VASP 6.6.1", "values": {"volume": 13.38, "a": 12.105, "b": 4.986, "c": 5.538, "β": 106.07}, "minus_measured": {"volume": 0.52, "a": 0.076, "b": 0.108, "c": 0.086, "β": 0.78}, "volume_above_measured_percent": 4.1}, {"method": "PBE+D3", "program": "our DFT code", "values": {"volume": 13.22, "a": 12.059, "b": 4.958, "c": 5.519, "β": 105.88}, "minus_measured": {"volume": 0.36, "a": 0.03, "b": 0.08, "c": 0.067, "β": 0.59}, "volume_above_measured_percent": 2.9, "vCPU_hours": 0.083, "longest_run": "Our DFT code, PBE+D3 single point with band energies (12 atoms, 60 k-points, bands at 134 k-points): 27 s on 4 vCPUs (Intel Xeon)"}, {"method": "rev-vdW-DF2", "program": "VASP 6.6.1", "values": {"volume": 13.26, "a": 12.074, "b": 4.97, "c": 5.519, "β": 106.08}, "minus_measured": {"volume": 0.4, "a": 0.045, "b": 0.092, "c": 0.067, "β": 0.79}, "volume_above_measured_percent": 3.1}, {"method": "revPBE+D3", "program": "our DFT code", "values": {"volume": 13.11, "a": 12.061, "b": 4.952, "c": 5.491, "β": 106.36}, "minus_measured": {"volume": 0.25, "a": 0.032, "b": 0.074, "c": 0.039, "β": 1.07}, "volume_above_measured_percent": 2.0, "vCPU_hours": 0.1, "longest_run": "Our DFT code, revPBE+D3 single point with band energies (12 atoms, 60 k-points, bands at 134 k-points): 26 s on 4 vCPUs (Intel Xeon)"}, {"method": "rVV10", "program": "VASP 6.6.1", "values": {"volume": 13.66, "a": 12.177, "b": 5.028, "c": 5.579, "β": 106.24}, "minus_measured": {"volume": 0.8, "a": 0.148, "b": 0.15, "c": 0.127, "β": 0.95}, "volume_above_measured_percent": 6.3}, {"method": "vdW-DF-cx", "program": "VASP 6.6.1", "values": {"volume": 13.02, "a": 12.022, "b": 4.949, "c": 5.475, "β": 106.5}, "minus_measured": {"volume": 0.16, "a": -0.007, "b": 0.071, "c": 0.023, "β": 1.21}, "volume_above_measured_percent": 1.2}, {"method": "vdW-DF2", "program": "VASP 6.6.1", "values": {"volume": 14.54, "a": 12.362, "b": 5.079, "c": 5.739, "β": 104.41}, "minus_measured": {"volume": 1.68, "a": 0.333, "b": 0.201, "c": 0.287, "β": -0.88}, "volume_above_measured_percent": 13.1}, {"method": "vdW-DF3-opt2", "program": "VASP 6.6.1", "values": {"volume": 13.19, "a": 12.058, "b": 4.965, "c": 5.506, "β": 106.24}, "minus_measured": {"volume": 0.33, "a": 0.029, "b": 0.087, "c": 0.054, "β": 0.95}, "volume_above_measured_percent": 2.6}], "meta-GGAs": [{"method": "LAK", "program": "VASP 6.6.1", "values": {"volume": 13.6, "a": 12.176, "b": 4.961, "c": 5.582, "β": 104.56}, "minus_measured": {"volume": 0.74, "a": 0.147, "b": 0.083, "c": 0.13, "β": -0.73}, "volume_above_measured_percent": 5.7}, {"method": "MS2", "program": "VASP 6.6.1", "values": {"volume": 13.1, "a": 12.029, "b": 4.923, "c": 5.505, "β": 105.28}, "minus_measured": {"volume": 0.24, "a": 0.0, "b": 0.045, "c": 0.053, "β": -0.01}, "volume_above_measured_percent": 1.9}, {"method": "revTPSS", "program": "VASP 6.6.1", "values": {"volume": 13.08, "a": 12.034, "b": 4.943, "c": 5.492, "β": 106.06}, "minus_measured": {"volume": 0.22, "a": 0.005, "b": 0.065, "c": 0.04, "β": 0.77}, "volume_above_measured_percent": 1.7}, {"method": "r²SCAN", "program": "our DFT code", "values": {"volume": 13.14, "a": 12.056, "b": 4.917, "c": 5.507, "β": 104.96}, "minus_measured": {"volume": 0.28, "a": 0.027, "b": 0.039, "c": 0.055, "β": -0.33}, "volume_above_measured_percent": 2.2, "vCPU_hours": 0.12, "longest_run": "Our DFT code, r²SCAN relaxation (12 atoms, 60 k-points, 6 steps): 23 s on 4 vCPUs (Intel Xeon)"}, {"method": "r²SCAN+D3", "program": "our DFT code", "values": {"volume": 12.92, "a": 12.012, "b": 4.904, "c": 5.464, "β": 105.6}, "minus_measured": {"volume": 0.06, "a": -0.017, "b": 0.026, "c": 0.012, "β": 0.31}, "volume_above_measured_percent": 0.5, "vCPU_hours": 0.13, "longest_run": "Our DFT code, r²SCAN+D3 relaxation (12 atoms, 60 k-points, 7 steps): 23 s on 4 vCPUs (Intel Xeon)"}, {"method": "r²SCAN+D4", "program": "our DFT code", "values": {"volume": 12.95, "a": 12.02, "b": 4.905, "c": 5.472, "β": 105.49}, "minus_measured": {"volume": 0.09, "a": -0.009, "b": 0.027, "c": 0.02, "β": 0.2}, "volume_above_measured_percent": 0.8, "vCPU_hours": 0.13, "longest_run": "Our DFT code, r²SCAN+D4 relaxation (12 atoms, 60 k-points, 7 steps): 22 s on 4 vCPUs (Intel Xeon)"}, {"method": "r²SCAN+rVV10", "program": "our DFT code", "values": {"volume": 12.88, "a": 12.012, "b": 4.904, "c": 5.456, "β": 105.82}, "minus_measured": {"volume": 0.02, "a": -0.017, "b": 0.026, "c": 0.004, "β": 0.53}, "volume_above_measured_percent": 0.2, "vCPU_hours": 0.15, "longest_run": "Our DFT code, r²SCAN+rVV10 single point (12 atoms, 60 k-points, spin-polarised): 23 s on 4 vCPUs (Intel Xeon)"}, {"method": "SCAN", "program": "VASP 6.6.1", "values": {"volume": 13.03, "a": 12.023, "b": 4.907, "c": 5.494, "β": 105.27}, "minus_measured": {"volume": 0.17, "a": -0.006, "b": 0.029, "c": 0.042, "β": -0.02}, "volume_above_measured_percent": 1.3}], "hybrid functionals": [{"method": "B3LYP", "program": "our DFT code", "values": {"volume": 13.88, "a": 12.184, "b": 4.948, "c": 5.653, "β": 102.26}, "minus_measured": {"volume": 1.02, "a": 0.155, "b": 0.07, "c": 0.201, "β": -3.03}, "volume_above_measured_percent": 7.9, "vCPU_hours": 0.43, "longest_run": "Our DFT code, B3LYP relaxation (12 atoms, 30 k-points, 8 steps): 38 s on 16 vCPUs (Intel Xeon)"}, {"method": "HSE06", "program": "our DFT code", "values": {"volume": 13.24, "a": 12.047, "b": 4.9, "c": 5.541, "β": 103.67}, "minus_measured": {"volume": 0.38, "a": 0.018, "b": 0.022, "c": 0.089, "β": -1.62}, "volume_above_measured_percent": 3.0, "vCPU_hours": 0.35, "longest_run": "Our DFT code, HSE06 relaxation (12 atoms, 30 k-points, 7 steps): 28 s on 16 vCPUs (Intel Xeon)"}, {"method": "HSE06+D3", "program": "our DFT code", "values": {"volume": 12.64, "a": 11.931, "b": 4.869, "c": 5.422, "β": 105.69}, "minus_measured": {"volume": -0.22, "a": -0.098, "b": -0.009, "c": -0.03, "β": 0.4}, "volume_above_measured_percent": -1.7, "vCPU_hours": 0.37, "longest_run": "Our DFT code, HSE06+D3 relaxation (12 atoms, 30 k-points, 7 steps): 31 s on 16 vCPUs (AMD EPYC)"}, {"method": "HSEsol", "program": "our DFT code", "values": {"volume": 12.75, "a": 11.939, "b": 4.87, "c": 5.449, "β": 105.01}, "minus_measured": {"volume": -0.11, "a": -0.09, "b": -0.008, "c": -0.003, "β": -0.28}, "volume_above_measured_percent": -0.8, "vCPU_hours": 1.9, "longest_run": "Our DFT code, HSEsol relaxation (12 atoms, 30 k-points, 8 steps): 5.0 min on 16 vCPUs (AMD EPYC)"}, {"method": "PBE0", "program": "our DFT code", "values": {"volume": 13.22, "a": 12.043, "b": 4.899, "c": 5.537, "β": 103.81}, "minus_measured": {"volume": 0.36, "a": 0.014, "b": 0.021, "c": 0.085, "β": -1.48}, "volume_above_measured_percent": 2.8, "vCPU_hours": 0.3, "longest_run": "Our DFT code, r²SCAN relaxation (12 atoms, 60 k-points, 6 steps): 23 s on 4 vCPUs (Intel Xeon)"}, {"method": "r²SCAN0", "program": "our DFT code", "values": {"volume": 12.85, "a": 11.991, "b": 4.871, "c": 5.46, "β": 104.71}, "minus_measured": {"volume": -0.01, "a": -0.038, "b": -0.007, "c": 0.008, "β": -0.58}, "volume_above_measured_percent": 0.0, "vCPU_hours": 0.37, "longest_run": "Our DFT code, r²SCAN0 relaxation (12 atoms, 30 k-points, 7 steps): 31 s on 16 vCPUs (AMD EPYC)"}, {"method": "r²SCANh", "program": "our DFT code", "values": {"volume": 13.02, "a": 12.029, "b": 4.897, "c": 5.487, "β": 104.84}, "minus_measured": {"volume": 0.16, "a": 0.0, "b": 0.019, "c": 0.035, "β": -0.45}, "volume_above_measured_percent": 1.2, "vCPU_hours": 0.3, "longest_run": "Our DFT code, r²SCANh relaxation (12 atoms, 30 k-points, 6 steps): 25 s on 16 vCPUs (AMD EPYC)"}]}, "without_a_value": [{"methods": ["r²SCAN-L in VASP"], "why": "Our set-up doesn't run it."}, {"methods": ["OFR2 in VASP"], "why": "Our set-up doesn't run it."}]}